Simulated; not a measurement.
{"formula": "TiO2", "space_group": "P4_2/mnm", "property": "permittivity and refractive index", "units": {}, "notes": ["A static permittivity can change greatly with temperature where a phonon is soft.", "An index that is measured with visible or near-infrared light lies above its long-wavelength limit, and the more so the nearer the light is to the gap.", "The starting structure is a measured one from the Crystallography Open Database, with 6 atoms in the primitive cell.", "A method without structure_from relaxed the crystal itself. Its time sums all of its runs on this crystal, with any search of magnetic orders. A method with structure_from starts from that ground state, whose runs its time leaves out, and so does one with relaxed_again_from, which then relaxes the crystal by its own method. Runs on elements and free atoms, which many crystals share, are mostly left out too. Machines differ, so like runs' times can differ severalfold. K-points are counted before symmetry."], "measured": [{"quantity": "static permittivity along c", "value": 251, "conditions": "along c, at 4 K, from capacitance measurements, on a single crystal", "source": "quoted by Bonkerud et al., Scientific Reports, 2021"}, {"quantity": "static permittivity in the basal plane", "value": 114.9, "conditions": "in the basal plane, at 4 K, from capacitance measurements, on a single crystal", "source": "quoted by Bonkerud et al., Scientific Reports, 2021"}, {"quantity": "refractive index along c", "value": 2.67, "conditions": "for light of 2,000 nm polarised along c, by minimum deviation in a prism, on a single crystal", "source": "Bond, Journal of Applied Physics, 1965"}, {"quantity": "refractive index in the basal plane", "value": 2.424, "conditions": "for light of 2,000 nm polarised in the basal plane, by minimum deviation in a prism, on a single crystal", "source": "Bond, Journal of Applied Physics, 1965"}], "calculated": {"the local density approximation": [{"method": "LDA", "program": "our DFT code", "structure_from": "LDA", "calculation": "the dielectric response", "qualified_as": {"refractive index along c": "of the electrons alone, at long wavelengths", "refractive index in the basal plane": "of the electrons alone, at long wavelengths"}, "values": {"static permittivity along c": 377, "static permittivity in the basal plane": 207, "refractive index along c": 2.97, "refractive index in the basal plane": 2.73}, "minus_measured": {"static permittivity along c": 126, "static permittivity in the basal plane": 92, "refractive index along c": 0.3, "refractive index in the basal plane": 0.31}, "vCPU_hours": 0.076, "longest_run": "Our DFT code, LDA DFPT Γ-point phonons, permittivity and Born charges with their ground state (6 atoms, 216 k-points, 288-point k-mesh for the field's response in a reduced basis): 68 s on 4 vCPUs (Intel Xeon)"}], "GGAs": [{"method": "BLYP, of the electrons alone, at long wavelengths", "program": "our DFT code", "structure_from": "BLYP", "calculation": "the dielectric response", "caution": "Some of these results are doubtful; see the notes after them.", "values": {"refractive index along c": 3.0, "refractive index in the basal plane": 2.7}, "minus_measured": {"refractive index along c": 0.33, "refractive index in the basal plane": 0.28}, "vCPU_hours": 0.077, "longest_run": "Our DFT code, BLYP DFPT Γ-point phonons, permittivity and Born charges with their ground state (6 atoms, 216 k-points, 288-point k-mesh for the field's response in a reduced basis): 69 s on 4 vCPUs (Intel Xeon)", "notes_on_the_results": {"notes": ["A vibration at Γ is imaginary, at 142i cm⁻¹, so in BLYP the crystal would distort, unless zero-point motion or heat holds it."]}}, {"method": "PBE, of the electrons alone, at long wavelengths", "program": "our DFT code", "structure_from": "PBE", "calculation": "the dielectric response", "caution": "Some of these results are doubtful; see the notes after them.", "values": {"refractive index along c": 2.98, "refractive index in the basal plane": 2.71}, "minus_measured": {"refractive index along c": 0.31, "refractive index in the basal plane": 0.29}, "vCPU_hours": 0.2, "longest_run": "Our DFT code, PBE DFPT Γ-point phonons, permittivity and Born charges with their ground state (6 atoms, 216 k-points, 288-point k-mesh for the field's response in a reduced basis): 3.0 min on 4 vCPUs (Intel Xeon)", "notes_on_the_results": {"notes": ["A vibration at Γ is imaginary, at 108i cm⁻¹, so in PBE the crystal would distort, unless zero-point motion or heat holds it."]}}, {"method": "PBEsol, of the electrons alone, at long wavelengths", "program": "our DFT code", "structure_from": "PBEsol", "calculation": "the dielectric response", "values": {"refractive index along c": 2.97, "refractive index in the basal plane": 2.72}, "minus_measured": {"refractive index along c": 0.3, "refractive index in the basal plane": 0.3}, "vCPU_hours": 0.067, "longest_run": "Our DFT code, PBEsol DFPT Γ-point phonons, permittivity and Born charges with their ground state (6 atoms, 216 k-points, 288-point k-mesh for the field's response in a reduced basis): 60 s on 4 vCPUs (Intel Xeon)"}, {"method": "PBEsol, on the structure from r²SCAN, of the electrons alone, at long wavelengths", "program": "our DFT code", "structure_from": "r²SCAN", "calculation": "the electrons' response", "values": {"refractive index along c": 2.98, "refractive index in the basal plane": 2.73}, "minus_measured": {"refractive index along c": 0.31, "refractive index in the basal plane": 0.31}, "vCPU_hours": 0.042, "longest_run": "Our DFT code, PBEsol DFPT permittivity and Born charges with their ground state (6 atoms, 216 k-points, 288-point k-mesh for the field's response in a reduced basis): 36 s on 4 vCPUs (AMD EPYC)"}, {"method": "revPBE, of the electrons alone, at long wavelengths", "program": "our DFT code", "structure_from": "revPBE", "calculation": "the dielectric response", "caution": "Some of these results are doubtful; see the notes after them.", "values": {"refractive index along c": 2.99, "refractive index in the basal plane": 2.69}, "minus_measured": {"refractive index along c": 0.32, "refractive index in the basal plane": 0.27}, "vCPU_hours": 0.058, "longest_run": "Our DFT code, revPBE DFPT Γ-point phonons, permittivity and Born charges with their ground state (6 atoms, 216 k-points, 288-point k-mesh for the field's response in a reduced basis): 52 s on 4 vCPUs (AMD EPYC)", "notes_on_the_results": {"notes": ["A vibration at Γ is imaginary, at 143i cm⁻¹, so in revPBE the crystal would distort, unless zero-point motion or heat holds it."]}}, {"method": "RPBE, of the electrons alone, at long wavelengths", "program": "our DFT code", "structure_from": "RPBE", "calculation": "the dielectric response", "caution": "Some of these results are doubtful; see the notes after them.", "values": {"refractive index along c": 2.99, "refractive index in the basal plane": 2.69}, "minus_measured": {"refractive index along c": 0.32, "refractive index in the basal plane": 0.27}, "vCPU_hours": 0.082, "longest_run": "Our DFT code, RPBE DFPT Γ-point phonons, permittivity and Born charges with their ground state (6 atoms, 216 k-points, 288-point k-mesh for the field's response in a reduced basis): 74 s on 4 vCPUs (Intel Xeon)", "notes_on_the_results": {"notes": ["A vibration at Γ is imaginary, at 154i cm⁻¹, so in RPBE the crystal would distort, unless zero-point motion or heat holds it."]}}], "GGAs with dispersion forces": [{"method": "PBE+D3, of the electrons alone, at long wavelengths", "program": "our DFT code", "structure_from": "PBE+D3", "calculation": "the dielectric response", "values": {"refractive index along c": 2.96, "refractive index in the basal plane": 2.71}, "minus_measured": {"refractive index along c": 0.29, "refractive index in the basal plane": 0.29}, "vCPU_hours": 0.23, "longest_run": "Our DFT code, PBE+D3 DFPT Γ-point phonons, permittivity and Born charges with their ground state (6 atoms, 216 k-points, 288-point k-mesh for the field's response in a reduced basis): 3.4 min on 4 vCPUs (Intel Xeon)"}, {"method": "revPBE+D3, of the electrons alone, at long wavelengths", "program": "our DFT code", "structure_from": "revPBE+D3", "calculation": "the dielectric response", "values": {"refractive index along c": 2.95, "refractive index in the basal plane": 2.71}, "minus_measured": {"refractive index along c": 0.28, "refractive index in the basal plane": 0.29}, "vCPU_hours": 0.082, "longest_run": "Our DFT code, revPBE+D3 DFPT Γ-point phonons, permittivity and Born charges with their ground state (6 atoms, 216 k-points, 288-point k-mesh for the field's response in a reduced basis): 74 s on 4 vCPUs (Intel Xeon)"}], "meta-GGAs": [{"method": "r²SCAN", "program": "VASP 6.6.1", "structure_from": "r²SCAN", "calculation": "the dielectric response", "qualified_as": {"refractive index along c": "of the electrons alone, at long wavelengths", "refractive index in the basal plane": "of the electrons alone, at long wavelengths"}, "notes": ["VASP calculated the response to a field from finite fields, and the vibrations at Γ from displacements in r²SCAN, for the crystal as our DFT code relaxed it."], "values": {"static permittivity along c": 1068, "static permittivity in the basal plane": 471, "refractive index along c": 2.79, "refractive index in the basal plane": 2.56}, "minus_measured": {"static permittivity along c": 817, "static permittivity in the basal plane": 356, "refractive index along c": 0.12, "refractive index in the basal plane": 0.14}}, {"method": "r²SCAN with independent particles and r²SCAN's gap, at 589 nm", "program": "our DFT code", "structure_from": "r²SCAN", "calculation": "an absorption spectrum", "qualified_as": {"refractive index": "a mean over directions; not at the measured wavelength"}, "values": {"refractive index": 2.92}, "vCPU_hours": 0.019, "longest_run": "Our DFT code, r²SCAN single point with independent-particle optics (6 atoms, 250 k-points, 26 empty bands): 13 s on 4 vCPUs (AMD EPYC)", "time_is_shared_with": ["r²SCAN with independent particles and r²SCAN's gap, at long wavelengths"]}, {"method": "r²SCAN with independent particles and r²SCAN's gap, at long wavelengths", "program": "our DFT code", "structure_from": "r²SCAN", "calculation": "an absorption spectrum", "qualified_as": {"refractive index": "a mean over directions"}, "values": {"refractive index": 2.65}, "vCPU_hours": 0.019, "longest_run": "Our DFT code, r²SCAN single point with independent-particle optics (6 atoms, 250 k-points, 26 empty bands): 13 s on 4 vCPUs (AMD EPYC)", "time_is_shared_with": ["r²SCAN with independent particles and r²SCAN's gap, at 589 nm"]}, {"method": "r²SCAN+D3, of the electrons alone, at long wavelengths", "program": "our DFT code", "structure_from": "r²SCAN+D3", "calculation": "the dielectric response", "values": {"refractive index along c": 2.79, "refractive index in the basal plane": 2.57}, "minus_measured": {"refractive index along c": 0.12, "refractive index in the basal plane": 0.15}, "vCPU_hours": 0.13, "longest_run": "Our DFT code, r²SCAN+D3 DFPT Γ-point phonons, permittivity and Born charges with their ground state (6 atoms, 216 k-points, 288-point k-mesh for the field's response in a reduced basis): 2.0 min on 4 vCPUs (Intel Xeon)"}, {"method": "r²SCAN, of the electrons alone, at long wavelengths", "program": "our DFT code", "structure_from": "r²SCAN", "calculation": "the dielectric response", "values": {"refractive index along c": 2.8, "refractive index in the basal plane": 2.57}, "minus_measured": {"refractive index along c": 0.13, "refractive index in the basal plane": 0.15}, "vCPU_hours": 0.15, "longest_run": "Our DFT code, r²SCAN DFPT Γ-point phonons, permittivity and Born charges with their ground state (6 atoms, 216 k-points, 288-point k-mesh for the field's response in a reduced basis): 2.3 min on 4 vCPUs (Intel Xeon)"}, {"method": "r²SCAN, of the electrons alone, at long wavelengths", "program": "our DFT code", "structure_from": "r²SCAN+rVV10", "calculation": "the dielectric response", "values": {"refractive index along c": 2.79, "refractive index in the basal plane": 2.57}, "minus_measured": {"refractive index along c": 0.12, "refractive index in the basal plane": 0.15}, "vCPU_hours": 0.19, "longest_run": "Our DFT code, r²SCAN DFPT permittivity and Born charges with their ground state (6 atoms, 216 k-points, 288-point k-mesh for the field's response in a reduced basis): 75 s on 4 vCPUs (Intel Xeon)"}, {"method": "r²SCAN, of the electrons alone, at long wavelengths", "program": "our DFT code", "structure_from": "r²SCAN+D4", "calculation": "the dielectric response", "values": {"refractive index along c": 2.79, "refractive index in the basal plane": 2.57}, "minus_measured": {"refractive index along c": 0.12, "refractive index in the basal plane": 0.15}, "vCPU_hours": 0.09, "longest_run": "Our DFT code, r²SCAN DFPT permittivity and Born charges with their ground state (6 atoms, 216 k-points, 288-point k-mesh for the field's response in a reduced basis): 60 s on 4 vCPUs (AMD EPYC)"}, {"method": "r²SCAN, on the structure from r²SCAN, of the electrons alone, at long wavelengths", "program": "our DFT code", "structure_from": "r²SCAN", "calculation": "the electrons' response", "values": {"refractive index along c": 2.8, "refractive index in the basal plane": 2.57}, "minus_measured": {"refractive index along c": 0.13, "refractive index in the basal plane": 0.15}, "vCPU_hours": 0.1, "longest_run": "Our DFT code, r²SCAN DFPT permittivity and Born charges with their ground state (6 atoms, 216 k-points, 288-point k-mesh for the field's response in a reduced basis): 90 s on 4 vCPUs (Intel Xeon)"}], "hybrid functionals": [{"method": "B3LYP, of the electrons alone, at long wavelengths", "program": "our DFT code", "structure_from": "B3LYP", "calculation": "the dielectric response", "caution": "Some of these results are doubtful; see the notes after them.", "values": {"refractive index along c": 2.65, "refractive index in the basal plane": 2.42}, "minus_measured": {"refractive index along c": -0.02, "refractive index in the basal plane": 0.0}, "vCPU_hours": 1.0, "longest_run": "Our DFT code, B3LYP DFPT Γ-point phonons with their ground state (6 atoms, 250 k-points): 2.2 min on 16 vCPUs (Intel Xeon)", "notes_on_the_results": {"notes": ["A vibration at Γ is imaginary, at 89i cm⁻¹, so in B3LYP the crystal would distort, unless zero-point motion or heat holds it."]}}, {"method": "HSE06+D3", "program": "our DFT code", "structure_from": "HSE06+D3", "calculation": "the dielectric response", "qualified_as": {"refractive index along c": "of the electrons alone, at long wavelengths", "refractive index in the basal plane": "of the electrons alone, at long wavelengths"}, "values": {"static permittivity along c": 219, "static permittivity in the basal plane": 163, "refractive index along c": 2.58, "refractive index in the basal plane": 2.38}, "minus_measured": {"static permittivity along c": -32, "static permittivity in the basal plane": 48, "refractive index along c": -0.09, "refractive index in the basal plane": -0.04}, "vCPU_hours": 2.7, "longest_run": "Our DFT code, HSE06 DFPT permittivity and Born charges with their ground state (6 atoms, 72 k-points, 288-point k-mesh for the field's response in a reduced basis, 36-point k-mesh for the exact exchange in that response): 7.7 min on 16 vCPUs (Intel Xeon)"}, {"method": "HSE06, of the electrons alone, at long wavelengths", "program": "our DFT code", "structure_from": "HSE06", "calculation": "the dielectric response", "values": {"refractive index along c": 2.59, "refractive index in the basal plane": 2.38}, "minus_measured": {"refractive index along c": -0.08, "refractive index in the basal plane": -0.04}, "vCPU_hours": 2.5, "longest_run": "Our DFT code, HSE06 DFPT Γ-point phonons with their ground state (6 atoms, 250 k-points): 6.2 min on 16 vCPUs (Intel Xeon)"}, {"method": "HSE06, on the structure from r²SCAN, of the electrons alone, at long wavelengths", "program": "our DFT code", "structure_from": "r²SCAN", "calculation": "the electrons' response", "values": {"refractive index along c": 2.59, "refractive index in the basal plane": 2.39}, "minus_measured": {"refractive index along c": -0.08, "refractive index in the basal plane": -0.03}, "vCPU_hours": 2.1, "longest_run": "Our DFT code, HSE06 DFPT permittivity and Born charges with their ground state (6 atoms, 72 k-points, 288-point k-mesh for the field's response in a reduced basis, 36-point k-mesh for the exact exchange in that response): 7.5 min on 16 vCPUs (Intel Xeon)"}, {"method": "HSEsol", "program": "our DFT code", "structure_from": "HSEsol", "calculation": "the dielectric response", "qualified_as": {"refractive index along c": "of the electrons alone, at long wavelengths", "refractive index in the basal plane": "of the electrons alone, at long wavelengths"}, "values": {"static permittivity along c": 252, "static permittivity in the basal plane": 178, "refractive index along c": 2.59, "refractive index in the basal plane": 2.39}, "minus_measured": {"static permittivity along c": 1, "static permittivity in the basal plane": 63, "refractive index along c": -0.08, "refractive index in the basal plane": -0.03}, "vCPU_hours": 3.3, "longest_run": "Our DFT code, HSEsol DFPT permittivity and Born charges with their ground state (6 atoms, 72 k-points, 288-point k-mesh for the field's response in a reduced basis, 36-point k-mesh for the exact exchange in that response): 6.0 min on 16 vCPUs (Intel Xeon)"}, {"method": "PBE0, of the electrons alone, at long wavelengths", "program": "our DFT code", "structure_from": "PBE0", "calculation": "the dielectric response", "values": {"refractive index along c": 2.58, "refractive index in the basal plane": 2.37}, "minus_measured": {"refractive index along c": -0.09, "refractive index in the basal plane": -0.05}, "vCPU_hours": 1.7, "longest_run": "Our DFT code, PBE0 DFPT Γ-point phonons with their ground state (6 atoms, 250 k-points): 2.5 min on 16 vCPUs (AMD EPYC)"}, {"method": "r²SCAN with independent particles and HSE06's gap, at 589 nm", "program": "our DFT code", "structure_from": "r²SCAN", "calculation": "an absorption spectrum", "qualified_as": {"refractive index": "a mean over directions; not at the measured wavelength"}, "values": {"refractive index": 2.57}, "vCPU_hours": 0.48, "longest_run": "Our DFT code, HSE06 single point with band energies (6 atoms, 200 k-points, bands at 3 k-points): 1.7 min on 16 vCPUs (Intel Xeon)", "time_is_shared_with": ["r²SCAN with independent particles and HSE06's gap, at long wavelengths"]}, {"method": "r²SCAN with independent particles and HSE06's gap, at long wavelengths", "program": "our DFT code", "structure_from": "r²SCAN", "calculation": "an absorption spectrum", "qualified_as": {"refractive index": "a mean over directions"}, "values": {"refractive index": 2.45}, "vCPU_hours": 0.48, "longest_run": "Our DFT code, HSE06 single point with band energies (6 atoms, 200 k-points, bands at 3 k-points): 1.7 min on 16 vCPUs (Intel Xeon)", "time_is_shared_with": ["r²SCAN with independent particles and HSE06's gap, at 589 nm"]}, {"method": "r²SCAN0", "program": "our DFT code", "structure_from": "r²SCAN0", "calculation": "the dielectric response", "qualified_as": {"refractive index along c": "of the electrons alone, at long wavelengths", "refractive index in the basal plane": "of the electrons alone, at long wavelengths"}, "values": {"static permittivity along c": 226, "static permittivity in the basal plane": 179, "refractive index along c": 2.5, "refractive index in the basal plane": 2.31}, "minus_measured": {"static permittivity along c": -25, "static permittivity in the basal plane": 64, "refractive index along c": -0.17, "refractive index in the basal plane": -0.11}, "vCPU_hours": 1.7, "longest_run": "Our DFT code, r²SCAN0 DFPT permittivity and Born charges with their ground state (6 atoms, 360 k-points): 3.0 min on 16 vCPUs (Intel Xeon)"}, {"method": "r²SCANh, of the electrons alone, at long wavelengths", "program": "our DFT code", "structure_from": "r²SCANh", "calculation": "the dielectric response", "values": {"refractive index along c": 2.66, "refractive index in the basal plane": 2.45}, "minus_measured": {"refractive index along c": -0.01, "refractive index in the basal plane": 0.03}, "vCPU_hours": 3.9, "longest_run": "Our DFT code, r²SCANh DFPT Γ-point phonons with their ground state (6 atoms, 250 k-points): 7.9 min on 16 vCPUs (Intel Xeon)"}], "GW and the Bethe–Salpeter equation": [{"method": "r²SCAN with independent particles and G₀W₀'s gap, at 589 nm", "program": "our DFT code", "structure_from": "r²SCAN", "calculation": "an absorption spectrum", "qualified_as": {"refractive index": "a mean over directions; not at the measured wavelength"}, "notes": ["A shift to G₀W₀'s gap, with no excitons to draw the absorption back down, tends to make the index and its dispersion too low, most where the gap is wide."], "values": {"refractive index": 2.61}, "vCPU_hours": 0.34, "longest_run": "Our DFT code, G₀W₀@r²SCAN quasiparticle energies with their ground state (6 atoms, 126 k-points, 166 bands, 100 eV screening cutoff): 2.2 min on 4 vCPUs (AMD EPYC)", "time_is_shared_with": ["r²SCAN with independent particles and G₀W₀'s gap, at long wavelengths"], "notes_on_the_results": {"notes": ["The compact d levels of Ti converge very slowly with the basis in GW, so where they form a band edge, the gap rests on our DFT code's correction for that basis, and may be off by a few tenths of an eV. But its accuracy isn't established for Ti, where the error may be larger."]}}, {"method": "r²SCAN with independent particles and G₀W₀'s gap, at long wavelengths", "program": "our DFT code", "structure_from": "r²SCAN", "calculation": "an absorption spectrum", "qualified_as": {"refractive index": "a mean over directions"}, "notes": ["A shift to G₀W₀'s gap, with no excitons to draw the absorption back down, tends to make the index and its dispersion too low, most where the gap is wide."], "values": {"refractive index": 2.47}, "vCPU_hours": 0.34, "longest_run": "Our DFT code, G₀W₀@r²SCAN quasiparticle energies with their ground state (6 atoms, 126 k-points, 166 bands, 100 eV screening cutoff): 2.2 min on 4 vCPUs (AMD EPYC)", "time_is_shared_with": ["r²SCAN with independent particles and G₀W₀'s gap, at 589 nm"], "notes_on_the_results": {"notes": ["The compact d levels of Ti converge very slowly with the basis in GW, so where they form a band edge, the gap rests on our DFT code's correction for that basis, and may be off by a few tenths of an eV. But its accuracy isn't established for Ti, where the error may be larger."]}}]}}